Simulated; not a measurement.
{"formula": "Ca2ZnSi2O7", "space_group": "P-42_1m", "property": "permittivity and refractive index", "units": {}, "notes": ["A static permittivity can change greatly with temperature where a phonon is soft.", "An index that is measured with visible or near-infrared light lies above its long-wavelength limit, and the more so the nearer the light is to the gap.", "The starting structure is a measured one from the Crystallography Open Database, with 24 atoms in the primitive cell.", "A method without structure_from relaxed the crystal itself. Its time sums all of its runs on this crystal, with any search of magnetic orders. A method with structure_from starts from that ground state, whose runs its time leaves out, and so does one with relaxed_again_from, which then relaxes the crystal by its own method. Runs on elements and free atoms, which many crystals share, are mostly left out too. Machines differ, so like runs' times can differ severalfold. K-points are counted before symmetry."], "notes_on_several_methods": [{"methods": ["B3LYP", "HSE06", "HSE06+D3", "HSEsol", "PBE0", "r²SCAN0", "r²SCANh"], "note": "The force constants come from a coarser k-mesh than usual, and are corrected by the change that r²SCAN shows between the two."}], "measured": [{"quantity": "static permittivity along c", "value": 8.21, "conditions": "along c, at constant stress, by capacitance measurement, on a single crystal", "source": "Shannon et al., European Journal of Mineralogy, 1992"}, {"quantity": "static permittivity in the basal plane", "value": 12.03, "conditions": "in the basal plane, at constant stress, by capacitance measurement, on a single crystal", "source": "Shannon et al., European Journal of Mineralogy, 1992"}, {"quantity": "refractive index along c", "value": 1.657, "conditions": "for visible light polarised along c", "source": "quoted by Fleischer et al., U.S. Geological Survey Bulletin 1627, 1984"}, {"quantity": "refractive index in the basal plane", "value": 1.669, "conditions": "for visible light polarised in the basal plane", "source": "quoted by Fleischer et al., U.S. Geological Survey Bulletin 1627, 1984"}], "calculated": {"the local density approximation": [{"method": "LDA", "program": "our DFT code", "structure_from": "LDA", "calculation": "the dielectric response", "qualified_as": {"refractive index along c": "of the electrons alone, at long wavelengths; not at the measured wavelength", "refractive index in the basal plane": "of the electrons alone, at long wavelengths; not at the measured wavelength"}, "values": {"static permittivity along c": 7.49, "static permittivity in the basal plane": 12.8, "refractive index along c": 1.76, "refractive index in the basal plane": 1.77}, "minus_measured": {"static permittivity along c": -0.72, "static permittivity in the basal plane": 0.8}, "vCPU_hours": 0.19, "longest_run": "Our DFT code, LDA DFPT Γ-point phonons, permittivity and Born charges with their ground state (24 atoms, 45 k-points, further k-points of its own for the field's response): 43 s on 16 vCPUs (AMD EPYC)"}], "GGAs": [{"method": "BLYP", "program": "our DFT code", "structure_from": "BLYP", "calculation": "the dielectric response", "qualified_as": {"refractive index along c": "of the electrons alone, at long wavelengths; not at the measured wavelength", "refractive index in the basal plane": "of the electrons alone, at long wavelengths; not at the measured wavelength"}, "caution": "Some of these results are doubtful; see the notes after them.", "values": {"static permittivity along c": 8.32, "static permittivity in the basal plane": 16.4, "refractive index along c": 1.72, "refractive index in the basal plane": 1.73}, "minus_measured": {"static permittivity along c": 0.11, "static permittivity in the basal plane": 4.4}, "vCPU_hours": 0.12, "longest_run": "Our DFT code, BLYP DFPT Γ-point phonons, permittivity and Born charges with their ground state (24 atoms, 24 k-points, further k-points of its own for the field's response): 26 s on 16 vCPUs (AMD EPYC)", "notes_on_the_results": {"notes": ["No mean frequency of the polar vibrations is given, since the lowest vibration came out imaginary.", "The lowest frequency is too near zero to tell whether the crystal would distort, since for such a vibration a real one under 26 cm⁻¹ can't be told from an imaginary one."]}}, {"method": "PBE", "program": "our DFT code", "structure_from": "PBE", "calculation": "the dielectric response", "qualified_as": {"refractive index along c": "of the electrons alone, at long wavelengths; not at the measured wavelength", "refractive index in the basal plane": "of the electrons alone, at long wavelengths; not at the measured wavelength"}, "values": {"static permittivity along c": 8.25, "static permittivity in the basal plane": 15.5, "refractive index along c": 1.74, "refractive index in the basal plane": 1.75}, "minus_measured": {"static permittivity along c": 0.04, "static permittivity in the basal plane": 3.5}, "vCPU_hours": 1.2, "longest_run": "Our DFT code, PBE DFPT Γ-point phonons, permittivity and Born charges with their ground state (24 atoms, 45 k-points, 96-point k-mesh for the field's response in a reduced basis): 4.3 min on 16 vCPUs (Intel Xeon)"}, {"method": "PBEsol", "program": "our DFT code", "structure_from": "PBEsol", "calculation": "the dielectric response", "qualified_as": {"refractive index along c": "of the electrons alone, at long wavelengths; not at the measured wavelength", "refractive index in the basal plane": "of the electrons alone, at long wavelengths; not at the measured wavelength"}, "values": {"static permittivity along c": 7.92, "static permittivity in the basal plane": 14.2, "refractive index along c": 1.75, "refractive index in the basal plane": 1.76}, "minus_measured": {"static permittivity along c": -0.29, "static permittivity in the basal plane": 2.2}, "vCPU_hours": 0.16, "longest_run": "Our DFT code, PBEsol DFPT Γ-point phonons, permittivity and Born charges with their ground state (24 atoms, 45 k-points, further k-points of its own for the field's response): 36 s on 16 vCPUs (AMD EPYC)"}, {"method": "revPBE", "program": "our DFT code", "structure_from": "revPBE", "calculation": "the dielectric response", "qualified_as": {"refractive index along c": "of the electrons alone, at long wavelengths; not at the measured wavelength", "refractive index in the basal plane": "of the electrons alone, at long wavelengths; not at the measured wavelength"}, "caution": "Some of these results are doubtful; see the notes after them.", "values": {"static permittivity along c": 8.66, "static permittivity in the basal plane": 16.8, "refractive index along c": 1.72, "refractive index in the basal plane": 1.73}, "minus_measured": {"static permittivity along c": 0.45, "static permittivity in the basal plane": 4.8}, "vCPU_hours": 0.14, "longest_run": "Our DFT code, revPBE DFPT Γ-point phonons, permittivity and Born charges with their ground state (24 atoms, 24 k-points, further k-points of its own for the field's response): 31 s on 16 vCPUs (AMD EPYC)", "notes_on_the_results": {"notes": ["The lowest frequency is too near zero to tell whether the crystal would distort, since for such a vibration a real one under 20 cm⁻¹ can't be told from an imaginary one."]}}, {"method": "RPBE", "program": "our DFT code", "structure_from": "RPBE", "calculation": "the dielectric response", "qualified_as": {"refractive index along c": "of the electrons alone, at long wavelengths; not at the measured wavelength", "refractive index in the basal plane": "of the electrons alone, at long wavelengths; not at the measured wavelength"}, "caution": "Some of these results are doubtful; see the notes after them.", "values": {"static permittivity along c": 8.76, "static permittivity in the basal plane": 17.0, "refractive index along c": 1.72, "refractive index in the basal plane": 1.73}, "minus_measured": {"static permittivity along c": 0.55, "static permittivity in the basal plane": 5.0}, "vCPU_hours": 0.12, "longest_run": "Our DFT code, RPBE DFPT Γ-point phonons, permittivity and Born charges with their ground state (24 atoms, 24 k-points, further k-points of its own for the field's response): 26 s on 16 vCPUs (AMD EPYC)", "notes_on_the_results": {"notes": ["The lowest frequency is too near zero to tell whether the crystal would distort, since for such a vibration a real one under 20 cm⁻¹ can't be told from an imaginary one."]}}], "GGAs with dispersion forces": [{"method": "PBE+D3", "program": "our DFT code", "structure_from": "PBE+D3", "calculation": "the dielectric response", "qualified_as": {"refractive index along c": "of the electrons alone, at long wavelengths; not at the measured wavelength", "refractive index in the basal plane": "of the electrons alone, at long wavelengths; not at the measured wavelength"}, "values": {"static permittivity along c": 7.83, "static permittivity in the basal plane": 13.6, "refractive index along c": 1.74, "refractive index in the basal plane": 1.75}, "minus_measured": {"static permittivity along c": -0.38, "static permittivity in the basal plane": 1.6}, "vCPU_hours": 0.75, "longest_run": "Our DFT code, PBE+D3 DFPT Γ-point phonons, permittivity and Born charges with their ground state (24 atoms, 45 k-points, 96-point k-mesh for the field's response in a reduced basis): 2.8 min on 16 vCPUs (AMD EPYC)"}, {"method": "revPBE+D3", "program": "our DFT code", "structure_from": "revPBE+D3", "calculation": "the dielectric response", "qualified_as": {"refractive index along c": "of the electrons alone, at long wavelengths; not at the measured wavelength", "refractive index in the basal plane": "of the electrons alone, at long wavelengths; not at the measured wavelength"}, "values": {"static permittivity along c": 7.82, "static permittivity in the basal plane": 13.3, "refractive index along c": 1.74, "refractive index in the basal plane": 1.75}, "minus_measured": {"static permittivity along c": -0.39, "static permittivity in the basal plane": 1.3}, "vCPU_hours": 0.15, "longest_run": "Our DFT code, revPBE+D3 DFPT Γ-point phonons, permittivity and Born charges with their ground state (24 atoms, 45 k-points, further k-points of its own for the field's response): 34 s on 16 vCPUs (AMD EPYC)"}], "meta-GGAs": [{"method": "r²SCAN", "program": "our DFT code", "structure_from": "r²SCAN", "calculation": "the dielectric response", "qualified_as": {"refractive index along c": "of the electrons alone, at long wavelengths; not at the measured wavelength", "refractive index in the basal plane": "of the electrons alone, at long wavelengths; not at the measured wavelength"}, "values": {"static permittivity along c": 7.32, "static permittivity in the basal plane": 12.6, "refractive index along c": 1.69, "refractive index in the basal plane": 1.7}, "minus_measured": {"static permittivity along c": -0.89, "static permittivity in the basal plane": 0.6}, "vCPU_hours": 0.28, "longest_run": "Our DFT code, r²SCAN DFPT Γ-point phonons, permittivity and Born charges with their ground state (24 atoms, 45 k-points, further k-points of its own for the field's response): 62 s on 16 vCPUs (Intel Xeon)"}, {"method": "r²SCAN", "program": "VASP 6.6.1", "structure_from": "r²SCAN", "calculation": "the dielectric response", "qualified_as": {"refractive index along c": "of the electrons alone, at long wavelengths; not at the measured wavelength", "refractive index in the basal plane": "of the electrons alone, at long wavelengths; not at the measured wavelength"}, "notes": ["VASP calculated the response to a field from finite fields, and the vibrations at Γ from displacements in r²SCAN, for the crystal as our DFT code relaxed it."], "values": {"static permittivity along c": 7.26, "static permittivity in the basal plane": 12.5, "refractive index along c": 1.69, "refractive index in the basal plane": 1.7}, "minus_measured": {"static permittivity along c": -0.95, "static permittivity in the basal plane": 0.5}}, {"method": "r²SCAN+D3", "program": "our DFT code", "structure_from": "r²SCAN+D3", "calculation": "the dielectric response", "qualified_as": {"refractive index along c": "of the electrons alone, at long wavelengths; not at the measured wavelength", "refractive index in the basal plane": "of the electrons alone, at long wavelengths; not at the measured wavelength"}, "values": {"static permittivity along c": 7.17, "static permittivity in the basal plane": 11.9, "refractive index along c": 1.69, "refractive index in the basal plane": 1.7}, "minus_measured": {"static permittivity along c": -1.04, "static permittivity in the basal plane": -0.1}, "vCPU_hours": 0.44, "longest_run": "Our DFT code, r²SCAN+D3 DFPT Γ-point phonons, permittivity and Born charges with their ground state (24 atoms, 45 k-points, further k-points of its own for the field's response): 98 s on 16 vCPUs (Intel Xeon)"}, {"method": "r²SCAN+D4", "program": "our DFT code", "structure_from": "r²SCAN+D4", "calculation": "the dielectric response", "values": {"static permittivity along c": 7.23, "static permittivity in the basal plane": 12.2}, "minus_measured": {"static permittivity along c": -0.98, "static permittivity in the basal plane": 0.2}, "vCPU_hours": 0.49, "longest_run": "Our DFT code, r²SCAN+D4 finite-difference Γ-point phonons with their ground state (24 atoms, 45 k-points): 93 s on 16 vCPUs (AMD EPYC)", "time_is_shared_with": ["r²SCAN, of the electrons alone, at long wavelengths"]}, {"method": "r²SCAN+rVV10", "program": "our DFT code", "structure_from": "r²SCAN+rVV10", "calculation": "the dielectric response", "values": {"static permittivity along c": 7.16, "static permittivity in the basal plane": 11.8}, "minus_measured": {"static permittivity along c": -1.05, "static permittivity in the basal plane": -0.2}, "vCPU_hours": 0.57, "longest_run": "Our DFT code, r²SCAN+rVV10 finite-difference Γ-point phonons with their ground state (24 atoms, 45 k-points): 2.0 min on 16 vCPUs (Intel Xeon)", "time_is_shared_with": ["r²SCAN, of the electrons alone, at long wavelengths"]}, {"method": "r²SCAN, of the electrons alone, at long wavelengths", "program": "our DFT code", "structure_from": "r²SCAN+rVV10", "calculation": "the dielectric response", "qualified_as": {"refractive index along c": "not at the measured wavelength", "refractive index in the basal plane": "not at the measured wavelength"}, "values": {"refractive index along c": 1.69, "refractive index in the basal plane": 1.7}, "vCPU_hours": 0.57, "longest_run": "Our DFT code, r²SCAN+rVV10 finite-difference Γ-point phonons with their ground state (24 atoms, 45 k-points): 2.0 min on 16 vCPUs (Intel Xeon)", "time_is_shared_with": ["r²SCAN+rVV10"]}, {"method": "r²SCAN, of the electrons alone, at long wavelengths", "program": "our DFT code", "structure_from": "r²SCAN+D4", "calculation": "the dielectric response", "qualified_as": {"refractive index along c": "not at the measured wavelength", "refractive index in the basal plane": "not at the measured wavelength"}, "values": {"refractive index along c": 1.69, "refractive index in the basal plane": 1.7}, "vCPU_hours": 0.49, "longest_run": "Our DFT code, r²SCAN+D4 finite-difference Γ-point phonons with their ground state (24 atoms, 45 k-points): 93 s on 16 vCPUs (AMD EPYC)", "time_is_shared_with": ["r²SCAN+D4"]}], "hybrid functionals": [{"method": "B3LYP", "program": "our DFT code", "structure_from": "B3LYP", "calculation": "the dielectric response", "qualified_as": {"refractive index along c": "of the electrons alone, at long wavelengths; not at the measured wavelength", "refractive index in the basal plane": "of the electrons alone, at long wavelengths; not at the measured wavelength"}, "caution": "Some of these results are doubtful; see the notes after them.", "values": {"static permittivity along c": 7.56, "static permittivity in the basal plane": 14.6, "refractive index along c": 1.65, "refractive index in the basal plane": 1.66}, "minus_measured": {"static permittivity along c": -0.65, "static permittivity in the basal plane": 2.6}, "vCPU_hours": 5.1, "longest_run": "Our DFT code, B3LYP DFPT Γ-point phonons with their ground state (24 atoms, 16 k-points): 15 min on 16 vCPUs (AMD EPYC)", "notes_on_the_results": {"notes": ["The lowest frequency is too near zero to tell whether the crystal would distort, since for such a vibration a real one under 20 cm⁻¹ can't be told from an imaginary one."]}}, {"method": "HSE06", "program": "our DFT code", "structure_from": "HSE06", "calculation": "the dielectric response", "qualified_as": {"refractive index along c": "of the electrons alone, at long wavelengths; not at the measured wavelength", "refractive index in the basal plane": "of the electrons alone, at long wavelengths; not at the measured wavelength"}, "values": {"static permittivity along c": 7.45, "static permittivity in the basal plane": 13.8, "refractive index along c": 1.65, "refractive index in the basal plane": 1.66}, "minus_measured": {"static permittivity along c": -0.76, "static permittivity in the basal plane": 1.8}, "vCPU_hours": 2.8, "longest_run": "Our DFT code, HSE06 DFPT Γ-point phonons with their ground state (24 atoms, 16 k-points): 5.5 min on 16 vCPUs (AMD EPYC)"}, {"method": "HSE06+D3", "program": "our DFT code", "structure_from": "HSE06+D3", "calculation": "the dielectric response", "qualified_as": {"refractive index along c": "of the electrons alone, at long wavelengths; not at the measured wavelength", "refractive index in the basal plane": "of the electrons alone, at long wavelengths; not at the measured wavelength"}, "values": {"static permittivity along c": 7.05, "static permittivity in the basal plane": 12.1, "refractive index along c": 1.66, "refractive index in the basal plane": 1.67}, "minus_measured": {"static permittivity along c": -1.16, "static permittivity in the basal plane": 0.1}, "vCPU_hours": 3.4, "longest_run": "Our DFT code, HSE06+D3 DFPT Γ-point phonons with their ground state (24 atoms, 16 k-points): 8.3 min on 16 vCPUs (Intel Xeon)"}, {"method": "HSEsol", "program": "our DFT code", "structure_from": "HSEsol", "calculation": "the dielectric response", "qualified_as": {"refractive index along c": "of the electrons alone, at long wavelengths; not at the measured wavelength", "refractive index in the basal plane": "of the electrons alone, at long wavelengths; not at the measured wavelength"}, "values": {"static permittivity along c": 7.22, "static permittivity in the basal plane": 12.9, "refractive index along c": 1.67, "refractive index in the basal plane": 1.67}, "minus_measured": {"static permittivity along c": -0.99, "static permittivity in the basal plane": 0.9}, "vCPU_hours": 5.8, "longest_run": "Our DFT code, HSEsol DFPT Γ-point phonons with their ground state (24 atoms, 16 k-points): 18 min on 16 vCPUs (Intel Xeon)"}, {"method": "PBE0", "program": "our DFT code", "structure_from": "PBE0", "calculation": "the dielectric response", "qualified_as": {"refractive index along c": "of the electrons alone, at long wavelengths; not at the measured wavelength", "refractive index in the basal plane": "of the electrons alone, at long wavelengths; not at the measured wavelength"}, "values": {"static permittivity along c": 7.41, "static permittivity in the basal plane": 13.7, "refractive index along c": 1.65, "refractive index in the basal plane": 1.66}, "minus_measured": {"static permittivity along c": -0.8, "static permittivity in the basal plane": 1.7}, "vCPU_hours": 5.3, "longest_run": "Our DFT code, PBE0 DFPT Γ-point phonons with their ground state (24 atoms, 16 k-points): 17 min on 16 vCPUs (AMD EPYC)"}, {"method": "r²SCAN0", "program": "our DFT code", "structure_from": "r²SCAN0", "calculation": "the dielectric response", "qualified_as": {"refractive index along c": "of the electrons alone, at long wavelengths; not at the measured wavelength", "refractive index in the basal plane": "of the electrons alone, at long wavelengths; not at the measured wavelength"}, "values": {"static permittivity along c": 6.9, "static permittivity in the basal plane": 11.9, "refractive index along c": 1.63, "refractive index in the basal plane": 1.64}, "minus_measured": {"static permittivity along c": -1.31, "static permittivity in the basal plane": -0.1}, "vCPU_hours": 5.7, "longest_run": "Our DFT code, r²SCAN0 DFPT Γ-point phonons with their ground state (24 atoms, 16 k-points): 18 min on 16 vCPUs (AMD EPYC)"}, {"method": "r²SCANh", "program": "our DFT code", "structure_from": "r²SCANh", "calculation": "the dielectric response", "qualified_as": {"refractive index along c": "of the electrons alone, at long wavelengths; not at the measured wavelength", "refractive index in the basal plane": "of the electrons alone, at long wavelengths; not at the measured wavelength"}, "values": {"static permittivity along c": 7.13, "static permittivity in the basal plane": 12.3, "refractive index along c": 1.66, "refractive index in the basal plane": 1.67}, "minus_measured": {"static permittivity along c": -1.08, "static permittivity in the basal plane": 0.3}, "vCPU_hours": 7.2, "longest_run": "Our DFT code, r²SCANh DFPT Γ-point phonons with their ground state (24 atoms, 16 k-points): 22 min on 16 vCPUs (Intel Xeon)"}]}}